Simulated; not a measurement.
{"formula": "CuTe", "space_group": "Pmmn", "property": "formation and cohesive energy", "units": {"formation energy": "eV per atom", "cohesive energy": "eV per atom"}, "notes": ["A measured enthalpy of formation is usually for about 298 K, and from the elements in their standard states. It includes zero-point motion and the heat that the compound and its elements take up from 0 K, which a calculated formation energy leaves out.", "The measured volume is a single paper's, mostly at room temperature, and other papers' can differ from it by 1 or 2%.", "The starting structure is a measured one from the Crystallography Open Database, with 4 atoms in the primitive cell.", "A method without structure_from relaxed the crystal itself. Its time sums all of its runs on this crystal, with any search of magnetic orders. A method with structure_from starts from that ground state, whose runs its time leaves out, and so does one with relaxed_again_from, which then relaxes the crystal by its own method. Runs on elements and free atoms, which many crystals share, are mostly left out too. Machines differ, so like runs' times can differ severalfold. K-points are counted before symmetry."], "caution": "Some of these results are doubtful; see the notes after them.", "measured": [{"quantity": "enthalpy of formation", "value": -0.122, "conditions": "give or take 0.016, at 298 K, from the electromotive force of cells, taken here to be of the form with space group Pmmn", "source": "assessed by Pashinkin and Fedorov, Inorganic Materials, 2003"}, {"quantity": "cohesive energy", "value": 2.96, "conditions": "as an enthalpy, which we made from the first enthalpy of formation above and the elements' measured enthalpies of atomisation at 298 K", "source": "for the elements, Cox et al., CODATA Key Values for Thermodynamics, 1989; Grønvold et al., The Actinide Chalcogenides, 1984, as quoted by Chandrasekharaiah and Margrave, J. Phys. Chem. Ref. Data 23, 499, 1994", "remark": "Vibrations, and the free atoms' spin–orbit coupling, usually put such a value below the cohesive energy that is calculated without them, most of all with light or with heavy elements."}], "calculated": {"the local density approximation": [{"method": "LDA", "program": "our DFT code", "notes": ["Its PAW files were made for PBE, and in tests two programs' LDA formation energies typically differed by 0.01 eV per atom, and by 0.02 in oxides."], "values": {"formation energy": -0.036}, "minus_measured": {"formation energy": 0.086}, "volume_above_measured_percent": -5.7, "vCPU_hours": 0.084, "longest_run": "Our DFT code, LDA single point (4 atoms, 378 k-points, spin-polarised, light settings): 10 s on 4 vCPUs (Intel Xeon)"}], "GGAs": [{"method": "AM05", "program": "VASP 6.6.1", "values": {"formation energy": -0.064}, "minus_measured": {"formation energy": 0.058}, "volume_above_measured_percent": 6.2}, {"method": "BLYP", "program": "our DFT code", "caution": "Some of these results are doubtful; see the notes after them.", "values": {"formation energy": -0.072}, "minus_measured": {"formation energy": 0.05}, "volume_above_measured_percent": 132.0, "vCPU_hours": 0.28, "longest_run": "Our DFT code, BLYP relaxation, unconverged (4 atoms, 392 k-points, 30 steps): 59 s on 4 vCPUs (AMD EPYC)", "notes_on_the_results": {"notes": ["Its relaxed structure has space group P4/nmm, to within 0.1 Å."]}}, {"method": "PBE", "program": "our DFT code", "values": {"formation energy": -0.064}, "minus_measured": {"formation energy": 0.058}, "volume_above_measured_percent": 13.7, "vCPU_hours": 0.14, "longest_run": "Our DFT code, PBE single point with band energies (4 atoms, 432 k-points, bands at 366 k-points): 25 s on 4 vCPUs (AMD EPYC)"}, {"method": "PBEsol", "program": "our DFT code", "values": {"formation energy": -0.049}, "minus_measured": {"formation energy": 0.073}, "volume_above_measured_percent": -1.9, "vCPU_hours": 0.077, "longest_run": "Our DFT code, PBEsol relaxation (4 atoms, 392 k-points, 9 steps): 10 s on 4 vCPUs (AMD EPYC)"}, {"method": "revPBE", "program": "our DFT code", "caution": "Some of these results are doubtful; see the notes after them.", "values": {"formation energy": -0.09}, "minus_measured": {"formation energy": 0.032}, "volume_above_measured_percent": 55.8, "vCPU_hours": 0.13, "longest_run": "Our DFT code, revPBE relaxation (4 atoms, 392 k-points, 18 steps): 26 s on 4 vCPUs (AMD EPYC)", "notes_on_the_results": {"notes": ["Its relaxation moved far from the starting structure, so its bonding may differ from the real crystal's."]}}, {"method": "RPBE", "program": "our DFT code", "caution": "Some of these results are doubtful; see the notes after them.", "values": {"formation energy": -0.084}, "minus_measured": {"formation energy": 0.038}, "volume_above_measured_percent": 43.0, "vCPU_hours": 0.24, "longest_run": "Our DFT code, RPBE relaxation (4 atoms, 1,650 k-points, 7 steps): 41 s on 16 vCPUs (Intel Xeon)", "notes_on_the_results": {"notes": ["Its relaxation moved far from the starting structure, so its bonding may differ from the real crystal's."]}}], "GGAs with dispersion forces": [{"method": "BEEF-vdW", "program": "VASP 6.6.1", "values": {"formation energy": -0.055}, "minus_measured": {"formation energy": 0.067}, "volume_above_measured_percent": 9.6}, {"method": "optB86b-vdW", "program": "VASP 6.6.1", "values": {"formation energy": -0.04}, "minus_measured": {"formation energy": 0.082}, "volume_above_measured_percent": 0.7}, {"method": "optB88-vdW", "program": "VASP 6.6.1", "values": {"formation energy": -0.039}, "minus_measured": {"formation energy": 0.083}, "volume_above_measured_percent": 4.5}, {"method": "PBE+D3", "program": "our DFT code", "values": {"formation energy": -0.006}, "minus_measured": {"formation energy": 0.116}, "volume_above_measured_percent": -5.1, "vCPU_hours": 0.1, "longest_run": "Our DFT code, PBE+D3 relaxation (4 atoms, 392 k-points, 10 steps): 20 s on 4 vCPUs (Intel Xeon)"}, {"method": "rev-vdW-DF2", "program": "VASP 6.6.1", "values": {"formation energy": -0.043}, "minus_measured": {"formation energy": 0.079}, "volume_above_measured_percent": 1.1}, {"method": "revPBE+D3", "program": "our DFT code", "values": {"formation energy": 0.028}, "minus_measured": {"formation energy": 0.15}, "volume_above_measured_percent": -9.6, "vCPU_hours": 0.09, "longest_run": "Our DFT code, revPBE+D3 relaxation (4 atoms, 392 k-points, 9 steps): 9 s on 4 vCPUs (AMD EPYC)"}, {"method": "rVV10", "program": "VASP 6.6.1", "values": {"formation energy": -0.004}, "minus_measured": {"formation energy": 0.118}, "volume_above_measured_percent": 5.8}, {"method": "vdW-DF-cx", "program": "VASP 6.6.1", "values": {"formation energy": -0.039}, "minus_measured": {"formation energy": 0.083}, "volume_above_measured_percent": -2.2}, {"method": "vdW-DF2", "program": "VASP 6.6.1", "values": {"formation energy": -0.015}, "minus_measured": {"formation energy": 0.107}, "volume_above_measured_percent": 20.8}, {"method": "vdW-DF3-opt2", "program": "VASP 6.6.1", "values": {"formation energy": -0.043}, "minus_measured": {"formation energy": 0.079}, "volume_above_measured_percent": 0.3}], "meta-GGAs": [{"method": "LAK", "program": "VASP 6.6.1", "values": {"formation energy": -0.082}, "minus_measured": {"formation energy": 0.04}, "volume_above_measured_percent": 13.7}, {"method": "MS2", "program": "VASP 6.6.1", "values": {"formation energy": -0.073}, "minus_measured": {"formation energy": 0.049}, "volume_above_measured_percent": 1.0}, {"method": "OFR2", "program": "VASP 6.6.1", "notes": ["In our tests this functional took one or more elements, which it isn't run on, to energies that seem too low by over 0.1 eV per atom. A compound could do the same."], "values": {"formation energy": -0.059}, "minus_measured": {"formation energy": 0.063}, "volume_above_measured_percent": 2.4}, {"method": "revTPSS", "program": "VASP 6.6.1", "notes": ["In our tests this functional took one or more elements, which it isn't run on, to energies that seem too low by over 0.1 eV per atom. A compound could do the same."], "values": {"formation energy": -0.042}, "minus_measured": {"formation energy": 0.08}, "volume_above_measured_percent": -0.9}, {"method": "r²SCAN", "program": "our DFT code", "values": {"formation energy": -0.08, "cohesive energy": 3.16}, "minus_measured": {"formation energy": 0.042, "cohesive energy": 0.2}, "volume_above_measured_percent": 7.6, "vCPU_hours": 0.13, "longest_run": "Our DFT code, r²SCAN single point with density of states (4 atoms, 1,536 k-points): 16 s on 4 vCPUs (AMD EPYC)"}, {"method": "r²SCAN", "program": "VASP 6.6.1", "values": {"formation energy": -0.084, "cohesive energy": 3.16}, "minus_measured": {"formation energy": 0.038, "cohesive energy": 0.2}, "volume_above_measured_percent": 7.1}, {"method": "r²SCAN+D3", "program": "our DFT code", "values": {"formation energy": -0.048}, "minus_measured": {"formation energy": 0.074}, "volume_above_measured_percent": -0.3, "vCPU_hours": 0.11, "longest_run": "Our DFT code, r²SCAN+D3 single point (4 atoms, 108 k-points, spin-polarised): 12 s on 4 vCPUs (Intel Xeon)"}, {"method": "r²SCAN+D4", "program": "our DFT code", "values": {"formation energy": -0.06}, "minus_measured": {"formation energy": 0.062}, "volume_above_measured_percent": 1.7, "vCPU_hours": 0.16, "longest_run": "Our DFT code, r²SCAN+D4 relaxation (4 atoms, 2,310 k-points, 9 steps): 23 s on 16 vCPUs (AMD EPYC)"}, {"method": "r²SCAN+rVV10", "program": "our DFT code", "values": {"formation energy": -0.069, "cohesive energy": 3.39}, "minus_measured": {"formation energy": 0.053, "cohesive energy": 0.43}, "volume_above_measured_percent": 1.1, "vCPU_hours": 0.14, "longest_run": "Our DFT code, r²SCAN+rVV10 relaxation (4 atoms, 2,310 k-points, 9 steps): 41 s on 4 vCPUs (AMD EPYC 9R45)"}, {"method": "SCAN", "program": "VASP 6.6.1", "values": {"formation energy": -0.098}, "minus_measured": {"formation energy": 0.024}, "volume_above_measured_percent": 3.3}, {"method": "r²SCAN+rVV10, corrected for spin–orbit coupling", "program": "our DFT code", "structure_from": "r²SCAN+rVV10", "spin_orbit_shift_from": {"formation energy": "r²SCAN+rVV10+SOC in our DFT code"}, "values": {"formation energy": -0.065}, "minus_measured": {"formation energy": 0.057}, "vCPU_hours": 0.081, "longest_run": "Our DFT code, r²SCAN+rVV10+SOC single point with density of states (4 atoms, 1,536 k-points): 73 s on 4 vCPUs (Intel Xeon Platinum 8488C)"}, {"method": "r²SCAN, corrected for spin–orbit coupling", "program": "our DFT code", "structure_from": "r²SCAN", "spin_orbit_shift_from": {"formation energy": "r²SCAN+SOC in our DFT code"}, "values": {"formation energy": -0.075}, "minus_measured": {"formation energy": 0.047}, "vCPU_hours": 0.36, "longest_run": "Our DFT code, r²SCAN+SOC single point with density of states (4 atoms, 1,536 k-points): 81 s on 16 vCPUs (AMD EPYC)"}], "hybrid functionals": [{"method": "B3LYP", "program": "our DFT code", "caution": "Some of these results are doubtful; see the notes after them.", "values": {"formation energy": -0.09}, "minus_measured": {"formation energy": 0.032}, "volume_above_measured_percent": 65.0, "vCPU_hours": 12, "longest_run": "Our DFT code, B3LYP relaxation (4 atoms, 256 k-points, 21 steps): 22 min on 16 vCPUs (AMD EPYC)", "notes_on_the_results": {"notes": ["Its relaxation moved far from the starting structure, so its bonding may differ from the real crystal's."]}}, {"method": "HSE06+D3", "program": "our DFT code", "values": {"formation energy": -0.096}, "minus_measured": {"formation energy": 0.026}, "volume_above_measured_percent": -8.8, "vCPU_hours": 5.8, "longest_run": "Our DFT code, HSE06+D3 relaxation (4 atoms, 360 k-points, 7 steps): 8.5 min on 16 vCPUs (Intel Xeon)"}, {"method": "HSEsol", "program": "our DFT code", "values": {"formation energy": -0.139}, "minus_measured": {"formation energy": -0.017}, "volume_above_measured_percent": -1.2, "vCPU_hours": 4.4, "longest_run": "Our DFT code, HSEsol relaxation (4 atoms, 256 k-points, 11 steps): 6.3 min on 16 vCPUs (AMD EPYC)"}, {"method": "PBE0", "program": "our DFT code", "values": {"formation energy": -0.14}, "minus_measured": {"formation energy": -0.018}, "volume_above_measured_percent": 8.3, "vCPU_hours": 9.2, "longest_run": "Our DFT code, PBE0 relaxation (4 atoms, 256 k-points, 6 steps): 11 min on 16 vCPUs (Intel Xeon)"}, {"method": "r²SCAN0", "program": "our DFT code", "values": {"formation energy": -0.158}, "minus_measured": {"formation energy": -0.036}, "volume_above_measured_percent": 4.6, "vCPU_hours": 5.8, "longest_run": "Our DFT code, r²SCAN0 relaxation (4 atoms, 360 k-points, 8 steps): 6.4 min on 16 vCPUs (AMD EPYC)"}, {"method": "r²SCANh", "program": "our DFT code", "values": {"formation energy": -0.109}, "minus_measured": {"formation energy": 0.013}, "volume_above_measured_percent": 5.7, "vCPU_hours": 2.9, "longest_run": "Our DFT code, r²SCANh relaxation (4 atoms, 256 k-points, 8 steps): 4.5 min on 16 vCPUs (AMD EPYC)"}]}, "notes_on_the_results": {"notes_on_several_methods": [{"methods": ["BLYP", "revPBE", "RPBE", "B3LYP"], "note": "Its layers, chains or molecules are all but unbound in this functional, so its volume probably depends on where the relaxation stopped."}]}}